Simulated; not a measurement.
{"formula": "TiO2", "space_group": "P4_2/mnm", "property": "cell", "units": {"volume": "Å³ per atom", "a": "Å", "c": "Å"}, "notes": ["The measured volume is a single paper's, mostly at room temperature, and other papers' can differ from it by 1 or 2%.", "A calculated cell leaves out zero-point and thermal expansion, unless its method names them.", "The starting structure is a measured one from the Crystallography Open Database, with 6 atoms in the primitive cell.", "A method without structure_from relaxed the crystal itself. Its time sums all of its runs on this crystal, with any search of magnetic orders. A method with structure_from starts from that ground state, whose runs its time leaves out, and so does one with relaxed_again_from, which then relaxes the crystal by its own method. Runs on elements and free atoms, which many crystals share, are mostly left out too. Machines differ, so like runs' times can differ severalfold. K-points are counted before symmetry."], "measured": [{"quantity": "volume", "value": 10.39, "conditions": "at 300 K", "source": "Swope et al., American Mineralogist 80, 448, 1995; COD 9001681"}, {"quantity": "a", "value": 4.592, "conditions": "at 300 K", "source": "Swope et al., American Mineralogist 80, 448, 1995; COD 9001681"}, {"quantity": "c", "value": 2.957, "conditions": "at 300 K", "source": "Swope et al., American Mineralogist 80, 448, 1995; COD 9001681"}], "calculated": {"learned potentials": [{"method": "MACE-MPA-0 (a learned potential that was trained on PBE), at its own relaxed structure and not DFT's", "program": "UPET 0.3.1; MACE 0.3.16; ASE 3.30", "calculation": "a look by learned potentials", "values": {"volume": 10.68}, "minus_measured": {"volume": 0.29}, "vCPU_hours": 0.39, "longest_run": "The learned potentials MACE-MPA-0, PET-MAD, PET-OMat and PET-OMATPES, relaxation in each (52 atoms): 50 s on 4 vCPUs (AMD EPYC)", "time_is_shared_with": ["PET-MAD", "PET-OMATPES", "PET-OMat"]}, {"method": "PET-MAD (a learned potential that was trained on r²SCAN), at its own relaxed structure and not DFT's", "program": "UPET 0.3.1; MACE 0.3.16; ASE 3.30", "calculation": "a look by learned potentials", "values": {"volume": 10.4}, "minus_measured": {"volume": 0.01}, "vCPU_hours": 0.39, "longest_run": "The learned potentials MACE-MPA-0, PET-MAD, PET-OMat and PET-OMATPES, relaxation in each (52 atoms): 50 s on 4 vCPUs (AMD EPYC)", "time_is_shared_with": ["PET-OMATPES", "PET-OMat", "MACE-MPA-0"]}, {"method": "PET-OMat (a learned potential that was trained on PBE), at its own relaxed structure and not DFT's", "program": "UPET 0.3.1; MACE 0.3.16; ASE 3.30", "calculation": "a look by learned potentials", "values": {"volume": 10.7}, "minus_measured": {"volume": 0.31}, "vCPU_hours": 0.39, "longest_run": "The learned potentials MACE-MPA-0, PET-MAD, PET-OMat and PET-OMATPES, relaxation in each (52 atoms): 50 s on 4 vCPUs (AMD EPYC)", "time_is_shared_with": ["PET-MAD", "PET-OMATPES", "MACE-MPA-0"]}, {"method": "PET-OMATPES (a learned potential that was trained on r²SCAN), at its own relaxed structure and not DFT's", "program": "UPET 0.3.1; MACE 0.3.16; ASE 3.30", "calculation": "a look by learned potentials", "values": {"volume": 10.45}, "minus_measured": {"volume": 0.06}, "vCPU_hours": 0.39, "longest_run": "The learned potentials MACE-MPA-0, PET-MAD, PET-OMat and PET-OMATPES, relaxation in each (52 atoms): 50 s on 4 vCPUs (AMD EPYC)", "time_is_shared_with": ["PET-MAD", "PET-OMat", "MACE-MPA-0"]}], "the local density approximation": [{"method": "LDA", "program": "our DFT code", "values": {"volume": 10.06, "a": 4.548, "c": 2.917}, "minus_measured": {"volume": -0.33, "a": -0.044, "c": -0.04}, "volume_above_measured_percent": -3.2, "vCPU_hours": 0.017, "longest_run": "Our DFT code, LDA relaxation (6 atoms, 144 k-points, 6 steps): 5 s on 4 vCPUs (Intel Xeon)"}], "GGAs": [{"method": "AM05", "program": "VASP 6.6.1", "values": {"volume": 10.35, "a": 4.598, "c": 2.937}, "minus_measured": {"volume": -0.04, "a": 0.006, "c": -0.02}, "volume_above_measured_percent": -0.4}, {"method": "BLYP", "program": "our DFT code", "values": {"volume": 10.92, "a": 4.685, "c": 2.985}, "minus_measured": {"volume": 0.53, "a": 0.093, "c": 0.028}, "volume_above_measured_percent": 5.1, "vCPU_hours": 0.02, "longest_run": "Our DFT code, BLYP relaxation (6 atoms, 144 k-points, 9 steps): 10 s on 4 vCPUs (Intel Xeon)"}, {"method": "PBE", "program": "VASP 6.6.1", "values": {"volume": 10.64, "a": 4.642, "c": 2.963}, "minus_measured": {"volume": 0.25, "a": 0.05, "c": 0.006}, "volume_above_measured_percent": 2.4}, {"method": "PBE", "program": "our DFT code", "values": {"volume": 10.65, "a": 4.644, "c": 2.964}, "minus_measured": {"volume": 0.26, "a": 0.052, "c": 0.007}, "volume_above_measured_percent": 2.5, "vCPU_hours": 0.022, "longest_run": "Our DFT code, PBE single point with band energies (6 atoms, 128 k-points, bands at 108 k-points): 8 s on 4 vCPUs (Intel Xeon)"}, {"method": "PBEsol", "program": "our DFT code", "values": {"volume": 10.33, "a": 4.591, "c": 2.939}, "minus_measured": {"volume": -0.06, "a": -0.001, "c": -0.018}, "volume_above_measured_percent": -0.6, "vCPU_hours": 0.014, "longest_run": "Our DFT code, PBEsol relaxation (6 atoms, 144 k-points, 5 steps): 5 s on 4 vCPUs (Intel Xeon)"}, {"method": "PBEsol", "program": "VASP 6.6.1", "values": {"volume": 10.32, "a": 4.591, "c": 2.938}, "minus_measured": {"volume": -0.07, "a": -0.001, "c": -0.019}, "volume_above_measured_percent": -0.7}, {"method": "revPBE", "program": "our DFT code", "values": {"volume": 10.84, "a": 4.676, "c": 2.975}, "minus_measured": {"volume": 0.45, "a": 0.084, "c": 0.018}, "volume_above_measured_percent": 4.3, "vCPU_hours": 0.018, "longest_run": "Our DFT code, revPBE relaxation (6 atoms, 144 k-points, 7 steps): 6 s on 4 vCPUs (Intel Xeon)"}, {"method": "RPBE", "program": "our DFT code", "values": {"volume": 10.91, "a": 4.688, "c": 2.979}, "minus_measured": {"volume": 0.52, "a": 0.096, "c": 0.022}, "volume_above_measured_percent": 5.0, "vCPU_hours": 0.019, "longest_run": "Our DFT code, RPBE relaxation (6 atoms, 144 k-points, 6 steps): 7 s on 4 vCPUs (Intel Xeon)"}], "GGAs with dispersion forces": [{"method": "BEEF-vdW", "program": "VASP 6.6.1", "values": {"volume": 10.73, "a": 4.654, "c": 2.972}, "minus_measured": {"volume": 0.34, "a": 0.062, "c": 0.015}, "volume_above_measured_percent": 3.3}, {"method": "optB86b-vdW", "program": "VASP 6.6.1", "values": {"volume": 10.47, "a": 4.611, "c": 2.955}, "minus_measured": {"volume": 0.08, "a": 0.019, "c": -0.002}, "volume_above_measured_percent": 0.7}, {"method": "optB88-vdW", "program": "VASP 6.6.1", "values": {"volume": 10.55, "a": 4.622, "c": 2.962}, "minus_measured": {"volume": 0.16, "a": 0.03, "c": 0.005}, "volume_above_measured_percent": 1.5}, {"method": "PBE+D3", "program": "our DFT code", "values": {"volume": 10.46, "a": 4.608, "c": 2.954}, "minus_measured": {"volume": 0.07, "a": 0.016, "c": -0.003}, "volume_above_measured_percent": 0.6, "vCPU_hours": 0.021, "longest_run": "Our DFT code, PBE+D3 single point (6 atoms, 144 k-points, spin-polarised): 5 s on 4 vCPUs (AMD EPYC)"}, {"method": "rev-vdW-DF2", "program": "VASP 6.6.1", "values": {"volume": 10.49, "a": 4.614, "c": 2.956}, "minus_measured": {"volume": 0.1, "a": 0.022, "c": -0.001}, "volume_above_measured_percent": 0.9}, {"method": "revPBE+D3", "program": "our DFT code", "values": {"volume": 10.44, "a": 4.604, "c": 2.956}, "minus_measured": {"volume": 0.05, "a": 0.012, "c": -0.001}, "volume_above_measured_percent": 0.5, "vCPU_hours": 0.014, "longest_run": "Our DFT code, revPBE+D3 relaxation (6 atoms, 144 k-points, 6 steps): 5 s on 4 vCPUs (Intel Xeon)"}, {"method": "rVV10", "program": "VASP 6.6.1", "values": {"volume": 10.74, "a": 4.648, "c": 2.982}, "minus_measured": {"volume": 0.35, "a": 0.056, "c": 0.025}, "volume_above_measured_percent": 3.3}, {"method": "vdW-DF-cx", "program": "VASP 6.6.1", "values": {"volume": 10.39, "a": 4.598, "c": 2.948}, "minus_measured": {"volume": 0.0, "a": 0.006, "c": -0.009}, "volume_above_measured_percent": -0.1}, {"method": "vdW-DF2", "program": "VASP 6.6.1", "values": {"volume": 11.07, "a": 4.699, "c": 3.01}, "minus_measured": {"volume": 0.68, "a": 0.107, "c": 0.053}, "volume_above_measured_percent": 6.6}, {"method": "vdW-DF3-opt2", "program": "VASP 6.6.1", "values": {"volume": 10.45, "a": 4.608, "c": 2.953}, "minus_measured": {"volume": 0.06, "a": 0.016, "c": -0.004}, "volume_above_measured_percent": 0.5}], "meta-GGAs": [{"method": "LAK", "program": "VASP 6.6.1", "values": {"volume": 10.61, "a": 4.626, "c": 2.976}, "minus_measured": {"volume": 0.22, "a": 0.034, "c": 0.019}, "volume_above_measured_percent": 2.1}, {"method": "MS2", "program": "VASP 6.6.1", "values": {"volume": 10.42, "a": 4.6, "c": 2.954}, "minus_measured": {"volume": 0.03, "a": 0.008, "c": -0.003}, "volume_above_measured_percent": 0.2}, {"method": "revTPSS", "program": "VASP 6.6.1", "values": {"volume": 10.52, "a": 4.618, "c": 2.96}, "minus_measured": {"volume": 0.13, "a": 0.026, "c": 0.003}, "volume_above_measured_percent": 1.2}, {"method": "r²SCAN", "program": "our DFT code", "values": {"volume": 10.4, "a": 4.597, "c": 2.953}, "minus_measured": {"volume": 0.01, "a": 0.005, "c": -0.004}, "volume_above_measured_percent": 0.1, "vCPU_hours": 0.023, "longest_run": "Our DFT code, r²SCAN single point (6 atoms, 144 k-points, spin-polarised): 5 s on 4 vCPUs (Intel Xeon)"}, {"method": "r²SCAN", "program": "VASP 6.6.1", "values": {"volume": 10.4, "a": 4.597, "c": 2.953}, "minus_measured": {"volume": 0.01, "a": 0.005, "c": -0.004}, "volume_above_measured_percent": 0.1}, {"method": "r²SCAN", "program": "ABINIT 10.8.3", "values": {"volume": 10.44, "a": 4.602, "c": 2.959}, "minus_measured": {"volume": 0.05, "a": 0.01, "c": 0.002}, "volume_above_measured_percent": 0.5}, {"method": "r²SCAN+D3", "program": "our DFT code", "values": {"volume": 10.32, "a": 4.582, "c": 2.949}, "minus_measured": {"volume": -0.07, "a": -0.01, "c": -0.008}, "volume_above_measured_percent": -0.7, "vCPU_hours": 0.028, "longest_run": "Our DFT code, r²SCAN+D3 relaxation (6 atoms, 144 k-points, 6 steps): 8 s on 4 vCPUs (Intel Xeon)"}, {"method": "r²SCAN+D4", "program": "our DFT code", "values": {"volume": 10.33, "a": 4.584, "c": 2.95}, "minus_measured": {"volume": -0.06, "a": -0.008, "c": -0.007}, "volume_above_measured_percent": -0.6, "vCPU_hours": 0.024, "longest_run": "Our DFT code, r²SCAN+D4 relaxation (6 atoms, 144 k-points, 6 steps): 8 s on 4 vCPUs (Intel Xeon)"}, {"method": "r²SCAN+rVV10", "program": "our DFT code", "values": {"volume": 10.34, "a": 4.584, "c": 2.951}, "minus_measured": {"volume": -0.05, "a": -0.008, "c": -0.006}, "volume_above_measured_percent": -0.5, "vCPU_hours": 0.039, "longest_run": "Our DFT code, r²SCAN+rVV10 relaxation (6 atoms, 144 k-points, 6 steps): 15 s on 4 vCPUs (Intel Xeon)"}, {"method": "SCAN", "program": "VASP 6.6.1", "values": {"volume": 10.34, "a": 4.588, "c": 2.949}, "minus_measured": {"volume": -0.05, "a": -0.004, "c": -0.008}, "volume_above_measured_percent": -0.5}], "hybrid functionals": [{"method": "B3LYP", "program": "our DFT code", "values": {"volume": 10.54, "a": 4.621, "c": 2.962}, "minus_measured": {"volume": 0.15, "a": 0.029, "c": 0.005}, "volume_above_measured_percent": 1.4, "vCPU_hours": 0.23, "longest_run": "Our DFT code, B3LYP relaxation (6 atoms, 108 k-points, 6 steps): 34 s on 16 vCPUs (Intel Xeon)"}, {"method": "HSE06", "program": "our DFT code", "values": {"volume": 10.3, "a": 4.581, "c": 2.944}, "minus_measured": {"volume": -0.09, "a": -0.011, "c": -0.013}, "volume_above_measured_percent": -0.9, "vCPU_hours": 0.4, "longest_run": "Our DFT code, HSE06 relaxation (6 atoms, 108 k-points, 5 steps): 71 s on 16 vCPUs (Intel Xeon)"}, {"method": "HSE06", "program": "VASP 6.6.1", "values": {"volume": 10.29, "a": 4.58, "c": 2.943}, "minus_measured": {"volume": -0.1, "a": -0.012, "c": -0.014}, "volume_above_measured_percent": -1.0}, {"method": "HSE06+D3", "program": "our DFT code", "values": {"volume": 10.1, "a": 4.546, "c": 2.932}, "minus_measured": {"volume": -0.29, "a": -0.046, "c": -0.025}, "volume_above_measured_percent": -2.8, "vCPU_hours": 0.36, "longest_run": "Our DFT code, HSE06 single point with band energies (6 atoms, 200 k-points, bands at 3 k-points): 41 s on 16 vCPUs (Intel Xeon)"}, {"method": "HSEsol", "program": "our DFT code", "values": {"volume": 10.09, "a": 4.547, "c": 2.928}, "minus_measured": {"volume": -0.3, "a": -0.045, "c": -0.029}, "volume_above_measured_percent": -2.9, "vCPU_hours": 0.34, "longest_run": "Our DFT code, HSEsol single point with band energies (6 atoms, 200 k-points, bands at 3 k-points): 42 s on 16 vCPUs (Intel Xeon)"}, {"method": "PBE0", "program": "our DFT code", "values": {"volume": 10.29, "a": 4.579, "c": 2.944}, "minus_measured": {"volume": -0.1, "a": -0.013, "c": -0.013}, "volume_above_measured_percent": -1.0, "vCPU_hours": 0.66, "longest_run": "Our DFT code, PBE0 relaxation (6 atoms, 108 k-points, 5 steps): 87 s on 16 vCPUs (Intel Xeon)"}, {"method": "r²SCAN0", "program": "our DFT code", "values": {"volume": 10.18, "a": 4.557, "c": 2.94}, "minus_measured": {"volume": -0.21, "a": -0.035, "c": -0.017}, "volume_above_measured_percent": -2.1, "vCPU_hours": 0.21, "longest_run": "Our DFT code, r²SCAN0 relaxation (6 atoms, 108 k-points, 5 steps): 31 s on 16 vCPUs (Intel Xeon)"}, {"method": "r²SCANh", "program": "our DFT code", "values": {"volume": 10.31, "a": 4.58, "c": 2.948}, "minus_measured": {"volume": -0.08, "a": -0.012, "c": -0.009}, "volume_above_measured_percent": -0.8, "vCPU_hours": 0.52, "longest_run": "Our DFT code, r²SCANh relaxation (6 atoms, 108 k-points, 5 steps): 70 s on 16 vCPUs (Intel Xeon)"}]}, "without_a_value": [{"methods": ["r²SCAN-L in VASP"], "why": "Our set-up doesn't run it."}, {"methods": ["OFR2 in VASP"], "why": "Our set-up doesn't run it."}, {"methods": ["AFQMC on the volume, on r²SCAN in our DFT code"], "why": "It ran, and gave no value of this that we count. Its report says: Volume by AFQMC: no value, since the walk, which has no constraint, lost its mean phase in this supercell, so that its energy may be off by more than its error."}]}